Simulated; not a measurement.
{"formula": "Cs3Nb2AsSe11", "space_group": "Cc", "property": "cell", "units": {"volume": "Å³ per atom", "a": "Å", "b": "Å", "c": "Å", "β": "degrees"}, "notes": ["The measured volume is a single paper's, mostly at room temperature, and other papers' can differ from it by 1 or 2%.", "A calculated cell leaves out zero-point and thermal expansion, unless its method names them.", "The starting structure is a measured one from the Crystallography Open Database, with 34 atoms in the primitive cell.", "The measured cell has been carried to the calculated one's setting, which needn't be its paper's.", "A method without structure_from relaxed the crystal itself. Its time sums all of its runs on this crystal, with any search of magnetic orders. A method with structure_from starts from that ground state, whose runs its time leaves out, and so does one with relaxed_again_from, which then relaxes the crystal by its own method. Runs on elements and free atoms, which many crystals share, are mostly left out too. Machines differ, so like runs' times can differ severalfold. K-points are counted before symmetry."], "measured": [{"quantity": "volume", "value": 31.08, "conditions": "at an unlisted temperature", "source": "Do and Kanatzidis, Journal of Alloys and Compounds 381, 41, 2004; COD 1536475"}, {"quantity": "a", "value": 15.254, "conditions": "at an unlisted temperature", "source": "Do and Kanatzidis, Journal of Alloys and Compounds 381, 41, 2004; COD 1536475"}, {"quantity": "b", "value": 13.748, "conditions": "at an unlisted temperature", "source": "Do and Kanatzidis, Journal of Alloys and Compounds 381, 41, 2004; COD 1536475"}, {"quantity": "c", "value": 10.187, "conditions": "at an unlisted temperature", "source": "Do and Kanatzidis, Journal of Alloys and Compounds 381, 41, 2004; COD 1536475"}, {"quantity": "β", "value": 98.37, "conditions": "at an unlisted temperature", "source": "Do and Kanatzidis, Journal of Alloys and Compounds 381, 41, 2004; COD 1536475"}], "calculated": {"the local density approximation": [{"method": "LDA", "program": "our DFT code", "values": {"volume": 28.8, "a": 14.822, "b": 13.483, "c": 9.899, "β": 98.1}, "minus_measured": {"volume": -2.28, "a": -0.432, "b": -0.265, "c": -0.288, "β": -0.27}, "volume_above_measured_percent": -7.3, "vCPU_hours": 1.2, "longest_run": "Our DFT code, LDA single point with band energies (34 atoms, 12 k-points, bands at 47 k-points): 66 s on 16 vCPUs (Intel Xeon)"}], "GGAs": [{"method": "AM05", "program": "VASP 6.6.1", "values": {"volume": 32.95, "a": 15.271, "b": 14.321, "c": 10.293, "β": 95.6}, "minus_measured": {"volume": 1.87, "a": 0.017, "b": 0.573, "c": 0.106, "β": -2.77}, "volume_above_measured_percent": 6.0}, {"method": "BLYP", "program": "our DFT code", "values": {"volume": 38.97, "a": 16.297, "b": 15.073, "c": 10.853, "β": 96.25}, "minus_measured": {"volume": 7.89, "a": 1.043, "b": 1.325, "c": 0.666, "β": -2.12}, "volume_above_measured_percent": 25.4, "vCPU_hours": 1.3, "longest_run": "Our DFT code, BLYP relaxation (34 atoms, 12 k-points, 14 steps): 83 s on 16 vCPUs (Intel Xeon)"}, {"method": "PBE", "program": "VASP 6.6.1", "values": {"volume": 34.4, "a": 15.569, "b": 14.488, "c": 10.431, "β": 96.19}, "minus_measured": {"volume": 3.32, "a": 0.315, "b": 0.74, "c": 0.244, "β": -2.18}, "volume_above_measured_percent": 10.7}, {"method": "PBE", "program": "our DFT code", "values": {"volume": 34.45, "a": 15.591, "b": 14.461, "c": 10.457, "β": 96.53}, "minus_measured": {"volume": 3.37, "a": 0.337, "b": 0.713, "c": 0.27, "β": -1.84}, "volume_above_measured_percent": 10.8, "vCPU_hours": 1.4, "longest_run": "Our DFT code, PBE single point (34 atoms, 36 k-points): 79 s on 16 vCPUs (Intel Xeon)"}, {"method": "PBEsol", "program": "our DFT code", "values": {"volume": 30.78, "a": 15.072, "b": 13.87, "c": 10.092, "β": 97.16}, "minus_measured": {"volume": -0.3, "a": -0.182, "b": 0.122, "c": -0.095, "β": -1.21}, "volume_above_measured_percent": -1.0, "vCPU_hours": 1.6, "longest_run": "Our DFT code, PBEsol single point (34 atoms, 12 k-points, spin-polarised): 74 s on 16 vCPUs (Intel Xeon)"}, {"method": "PBEsol", "program": "VASP 6.6.1", "values": {"volume": 30.8, "a": 15.042, "b": 13.908, "c": 10.083, "β": 96.86}, "minus_measured": {"volume": -0.28, "a": -0.212, "b": 0.16, "c": -0.104, "β": -1.51}, "volume_above_measured_percent": -0.9}, {"method": "revPBE", "program": "our DFT code", "values": {"volume": 38.43, "a": 16.005, "b": 15.077, "c": 10.88, "β": 95.51}, "minus_measured": {"volume": 7.35, "a": 0.751, "b": 1.329, "c": 0.693, "β": -2.86}, "volume_above_measured_percent": 23.6, "vCPU_hours": 1.6, "longest_run": "Our DFT code, revPBE single point (34 atoms, 12 k-points, spin-polarised): 75 s on 16 vCPUs (Intel Xeon)"}, {"method": "RPBE", "program": "our DFT code", "values": {"volume": 39.26, "a": 16.12, "b": 15.184, "c": 10.955, "β": 95.41}, "minus_measured": {"volume": 8.18, "a": 0.866, "b": 1.436, "c": 0.768, "β": -2.96}, "volume_above_measured_percent": 26.3, "vCPU_hours": 1.4, "longest_run": "Our DFT code, RPBE single point with band energies (34 atoms, 8 k-points, bands at 30 k-points): 99 s on 16 vCPUs (Intel Xeon)"}], "GGAs with dispersion forces": [{"method": "BEEF-vdW", "program": "VASP 6.6.1", "values": {"volume": 34.99, "a": 15.757, "b": 14.415, "c": 10.549, "β": 96.76}, "minus_measured": {"volume": 3.91, "a": 0.503, "b": 0.667, "c": 0.362, "β": -1.61}, "volume_above_measured_percent": 12.6}, {"method": "optB86b-vdW", "program": "VASP 6.6.1", "values": {"volume": 30.97, "a": 15.194, "b": 13.753, "c": 10.177, "β": 97.92}, "minus_measured": {"volume": -0.11, "a": -0.06, "b": 0.005, "c": -0.01, "β": -0.45}, "volume_above_measured_percent": -0.4}, {"method": "optB88-vdW", "program": "VASP 6.6.1", "values": {"volume": 31.61, "a": 15.368, "b": 13.81, "c": 10.233, "β": 98.3}, "minus_measured": {"volume": 0.53, "a": 0.114, "b": 0.062, "c": 0.046, "β": -0.07}, "volume_above_measured_percent": 1.7}, {"method": "PBE+D3", "program": "our DFT code", "values": {"volume": 30.81, "a": 15.147, "b": 13.791, "c": 10.121, "β": 97.73}, "minus_measured": {"volume": -0.27, "a": -0.107, "b": 0.043, "c": -0.066, "β": -0.64}, "volume_above_measured_percent": -0.9, "vCPU_hours": 1.1, "longest_run": "Our DFT code, PBE+D3 single point with band energies (34 atoms, 12 k-points, bands at 15 k-points): 60 s on 16 vCPUs (Intel Xeon)"}, {"method": "rev-vdW-DF2", "program": "VASP 6.6.1", "values": {"volume": 31.14, "a": 15.214, "b": 13.792, "c": 10.188, "β": 97.89}, "minus_measured": {"volume": 0.06, "a": -0.04, "b": 0.044, "c": 0.001, "β": -0.48}, "volume_above_measured_percent": 0.2}, {"method": "revPBE+D3", "program": "our DFT code", "values": {"volume": 30.44, "a": 15.069, "b": 13.74, "c": 10.086, "β": 97.63}, "minus_measured": {"volume": -0.64, "a": -0.185, "b": -0.008, "c": -0.101, "β": -0.74}, "volume_above_measured_percent": -2.1, "vCPU_hours": 1.5, "longest_run": "Our DFT code, revPBE+D3 single point with band energies (34 atoms, 12 k-points, bands at 49 k-points): 3.0 min on 16 vCPUs (Intel Xeon)"}, {"method": "rVV10", "program": "VASP 6.6.1", "values": {"volume": 31.79, "a": 15.411, "b": 13.816, "c": 10.271, "β": 98.71}, "minus_measured": {"volume": 0.71, "a": 0.157, "b": 0.068, "c": 0.084, "β": 0.34}, "volume_above_measured_percent": 2.3}, {"method": "vdW-DF-cx", "program": "VASP 6.6.1", "values": {"volume": 30.5, "a": 15.079, "b": 13.718, "c": 10.116, "β": 97.69}, "minus_measured": {"volume": -0.58, "a": -0.175, "b": -0.03, "c": -0.071, "β": -0.68}, "volume_above_measured_percent": -1.9}, {"method": "vdW-DF2", "program": "VASP 6.6.1", "values": {"volume": 35.32, "a": 16.008, "b": 14.315, "c": 10.603, "β": 98.67}, "minus_measured": {"volume": 4.24, "a": 0.754, "b": 0.567, "c": 0.416, "β": 0.3}, "volume_above_measured_percent": 13.6}, {"method": "vdW-DF3-opt2", "program": "VASP 6.6.1", "values": {"volume": 30.66, "a": 15.143, "b": 13.711, "c": 10.143, "β": 98.05}, "minus_measured": {"volume": -0.42, "a": -0.111, "b": -0.037, "c": -0.044, "β": -0.32}, "volume_above_measured_percent": -1.4}], "meta-GGAs": [{"method": "LAK", "program": "VASP 6.6.1", "values": {"volume": 33.78, "a": 15.683, "b": 14.176, "c": 10.448, "β": 98.55}, "minus_measured": {"volume": 2.7, "a": 0.429, "b": 0.428, "c": 0.261, "β": 0.18}, "volume_above_measured_percent": 8.7}, {"method": "MS2", "program": "VASP 6.6.1", "values": {"volume": 32.82, "a": 15.338, "b": 14.209, "c": 10.318, "β": 96.95}, "minus_measured": {"volume": 1.74, "a": 0.084, "b": 0.461, "c": 0.131, "β": -1.42}, "volume_above_measured_percent": 5.6}, {"method": "revTPSS", "program": "VASP 6.6.1", "values": {"volume": 32.74, "a": 15.312, "b": 14.188, "c": 10.317, "β": 96.61}, "minus_measured": {"volume": 1.66, "a": 0.058, "b": 0.44, "c": 0.13, "β": -1.76}, "volume_above_measured_percent": 5.3}, {"method": "r²SCAN", "program": "our DFT code", "values": {"volume": 33.01, "a": 15.47, "b": 14.119, "c": 10.371, "β": 97.72}, "minus_measured": {"volume": 1.93, "a": 0.216, "b": 0.371, "c": 0.184, "β": -0.65}, "volume_above_measured_percent": 6.2, "vCPU_hours": 1.8, "longest_run": "Our DFT code, r²SCAN relaxation (34 atoms, 12 k-points, 9 steps): 84 s on 16 vCPUs (AMD EPYC)"}, {"method": "r²SCAN", "program": "VASP 6.6.1", "values": {"volume": 32.97, "a": 15.456, "b": 14.137, "c": 10.353, "β": 97.6}, "minus_measured": {"volume": 1.89, "a": 0.202, "b": 0.389, "c": 0.166, "β": -0.77}, "volume_above_measured_percent": 6.1}, {"method": "r²SCAN", "program": "ABINIT 10.8.3", "values": {"volume": 33.07, "a": 15.453, "b": 14.16, "c": 10.365, "β": 97.5}, "minus_measured": {"volume": 1.99, "a": 0.199, "b": 0.412, "c": 0.178, "β": -0.87}, "volume_above_measured_percent": 6.4}, {"method": "r²SCAN+D3", "program": "our DFT code", "values": {"volume": 31.43, "a": 15.297, "b": 13.802, "c": 10.233, "β": 98.37}, "minus_measured": {"volume": 0.35, "a": 0.043, "b": 0.054, "c": 0.046, "β": 0.0}, "volume_above_measured_percent": 1.1, "vCPU_hours": 1.9, "longest_run": "Our DFT code, r²SCAN+D3 single point with band energies (34 atoms, 12 k-points, bands at 60 k-points): 2.2 min on 16 vCPUs (AMD EPYC)"}, {"method": "r²SCAN+D4", "program": "our DFT code", "values": {"volume": 32.01, "a": 15.359, "b": 13.923, "c": 10.282, "β": 98.14}, "minus_measured": {"volume": 0.93, "a": 0.105, "b": 0.175, "c": 0.095, "β": -0.23}, "volume_above_measured_percent": 3.0, "vCPU_hours": 1.7, "longest_run": "Our DFT code, r²SCAN+D4 single point with band energies (34 atoms, 12 k-points, bands at 45 k-points): 80 s on 16 vCPUs (Intel Xeon)"}, {"method": "r²SCAN+rVV10", "program": "our DFT code", "values": {"volume": 31.22, "a": 15.275, "b": 13.748, "c": 10.223, "β": 98.51}, "minus_measured": {"volume": 0.14, "a": 0.021, "b": 0.0, "c": 0.036, "β": 0.14}, "volume_above_measured_percent": 0.5, "vCPU_hours": 1.5, "longest_run": "Our DFT code, r²SCAN+rVV10 single point (34 atoms, 48 k-points): 95 s on 16 vCPUs (Intel Xeon)"}, {"method": "r²SCAN-L", "program": "VASP 6.6.1", "values": {"volume": 32.71, "a": 15.444, "b": 14.052, "c": 10.346, "β": 97.9}, "minus_measured": {"volume": 1.63, "a": 0.19, "b": 0.304, "c": 0.159, "β": -0.47}, "volume_above_measured_percent": 5.2}, {"method": "SCAN", "program": "VASP 6.6.1", "values": {"volume": 32.52, "a": 15.357, "b": 14.089, "c": 10.307, "β": 97.48}, "minus_measured": {"volume": 1.44, "a": 0.103, "b": 0.341, "c": 0.12, "β": -0.89}, "volume_above_measured_percent": 4.6}], "hybrid functionals": [{"method": "B3LYP", "program": "our DFT code", "values": {"volume": 37.23, "a": 16.019, "b": 14.845, "c": 10.716, "β": 96.62}, "minus_measured": {"volume": 6.15, "a": 0.765, "b": 1.097, "c": 0.529, "β": -1.75}, "volume_above_measured_percent": 19.8, "vCPU_hours": 6.0, "longest_run": "Our DFT code, B3LYP relaxation (34 atoms, 9 k-points, 10 steps): 6.0 min on 32 vCPUs (AMD EPYC)"}, {"method": "HSE06", "program": "our DFT code", "values": {"volume": 33.78, "a": 15.495, "b": 14.363, "c": 10.392, "β": 96.67}, "minus_measured": {"volume": 2.7, "a": 0.241, "b": 0.615, "c": 0.205, "β": -1.7}, "volume_above_measured_percent": 8.7, "vCPU_hours": 6.1, "longest_run": "Our DFT code, HSE06 relaxation (34 atoms, 9 k-points, 9 steps): 6.9 min on 32 vCPUs (AMD EPYC)"}, {"method": "HSE06+D3", "program": "our DFT code", "values": {"volume": 29.35, "a": 14.965, "b": 13.462, "c": 10.017, "β": 98.53}, "minus_measured": {"volume": -1.73, "a": -0.289, "b": -0.286, "c": -0.17, "β": 0.16}, "volume_above_measured_percent": -5.6, "vCPU_hours": 4.7, "longest_run": "Our DFT code, r²SCAN+rVV10 single point with band energies (34 atoms, 12 k-points, bands at 48 k-points): 3.2 min on 16 vCPUs (AMD EPYC)"}, {"method": "HSEsol", "program": "our DFT code", "values": {"volume": 31.23, "a": 15.15, "b": 13.926, "c": 10.15, "β": 97.44}, "minus_measured": {"volume": 0.15, "a": -0.104, "b": 0.178, "c": -0.037, "β": -0.93}, "volume_above_measured_percent": 0.5, "vCPU_hours": 30, "longest_run": "Our DFT code, HSEsol relaxation (34 atoms, 9 k-points, 9 steps): 45 min on 32 vCPUs (AMD EPYC)"}, {"method": "PBE0", "program": "our DFT code", "values": {"volume": 33.71, "a": 15.491, "b": 14.332, "c": 10.398, "β": 96.81}, "minus_measured": {"volume": 2.63, "a": 0.237, "b": 0.584, "c": 0.211, "β": -1.56}, "volume_above_measured_percent": 8.5, "vCPU_hours": 5.5, "longest_run": "Our DFT code, PBE0 relaxation (34 atoms, 9 k-points, 10 steps): 5.2 min on 32 vCPUs (Intel Xeon)"}, {"method": "r²SCAN0", "program": "our DFT code", "values": {"volume": 32.8, "a": 15.42, "b": 14.106, "c": 10.347, "β": 97.7}, "minus_measured": {"volume": 1.72, "a": 0.166, "b": 0.358, "c": 0.16, "β": -0.67}, "volume_above_measured_percent": 5.5, "vCPU_hours": 4.9, "longest_run": "Our DFT code, r²SCAN0 relaxation (34 atoms, 9 k-points, 8 steps): 2.7 min on 32 vCPUs (AMD EPYC)"}, {"method": "r²SCANh", "program": "our DFT code", "values": {"volume": 32.92, "a": 15.439, "b": 14.127, "c": 10.356, "β": 97.62}, "minus_measured": {"volume": 1.84, "a": 0.185, "b": 0.379, "c": 0.169, "β": -0.75}, "volume_above_measured_percent": 5.9, "vCPU_hours": 5.1, "longest_run": "Our DFT code, r²SCANh relaxation (34 atoms, 9 k-points, 7 steps): 3.9 min on 32 vCPUs (AMD EPYC)"}]}, "without_a_value": [{"methods": ["OFR2 in VASP"], "why": "Our set-up doesn't run it."}]}